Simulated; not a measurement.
{"formula": "In2O3", "space_group": "Ia-3", "property": "cell", "units": {"volume": "Å³ per atom", "a": "Å"}, "notes": ["The measured volume is a single paper's, mostly at room temperature, and other papers' can differ from it by 1 or 2%.", "A calculated cell leaves out zero-point and thermal expansion, unless its method names them.", "The starting structure is a measured one from the Crystallography Open Database, with 40 atoms in the primitive cell.", "A method without structure_from relaxed the crystal itself. Its time sums all of its runs on this crystal, with any search of magnetic orders. A method with structure_from starts from that ground state, whose runs its time leaves out, and so does one with relaxed_again_from, which then relaxes the crystal by its own method. Runs on elements and free atoms, which many crystals share, are mostly left out too. Machines differ, so like runs' times can differ severalfold. K-points are counted before symmetry."], "measured": [{"quantity": "volume", "value": 12.94, "conditions": "at an unlisted temperature", "source": "Marezio, Acta Crystallographica, 1966; COD 2310009"}, {"quantity": "a", "value": 10.117, "conditions": "at an unlisted temperature", "source": "Marezio, Acta Crystallographica, 1966; COD 2310009"}], "calculated": {"learned potentials": [{"method": "MACE-MPA-0 (a learned potential that was trained on PBE), at its own relaxed structure and not DFT's", "program": "UPET 0.3.1; MACE 0.3.16; ASE 3.30", "calculation": "a look by learned potentials", "values": {"volume": 13.65}, "minus_measured": {"volume": 0.71}, "vCPU_hours": 0.29, "longest_run": "The learned potentials MACE-MPA-0, PET-MAD, PET-OMat and PET-OMATPES, relaxation in each (8 atoms): 48 s on 4 vCPUs (AMD EPYC)", "time_is_shared_with": ["PET-MAD", "PET-OMATPES", "PET-OMat"]}, {"method": "PET-MAD (a learned potential that was trained on r²SCAN), at its own relaxed structure and not DFT's", "program": "UPET 0.3.1; MACE 0.3.16; ASE 3.30", "calculation": "a look by learned potentials", "values": {"volume": 13.09}, "minus_measured": {"volume": 0.15}, "vCPU_hours": 0.29, "longest_run": "The learned potentials MACE-MPA-0, PET-MAD, PET-OMat and PET-OMATPES, relaxation in each (8 atoms): 48 s on 4 vCPUs (AMD EPYC)", "time_is_shared_with": ["PET-OMATPES", "PET-OMat", "MACE-MPA-0"]}, {"method": "PET-OMat (a learned potential that was trained on PBE), at its own relaxed structure and not DFT's", "program": "UPET 0.3.1; MACE 0.3.16; ASE 3.30", "calculation": "a look by learned potentials", "values": {"volume": 13.65}, "minus_measured": {"volume": 0.71}, "vCPU_hours": 0.29, "longest_run": "The learned potentials MACE-MPA-0, PET-MAD, PET-OMat and PET-OMATPES, relaxation in each (8 atoms): 48 s on 4 vCPUs (AMD EPYC)", "time_is_shared_with": ["PET-MAD", "PET-OMATPES", "MACE-MPA-0"]}, {"method": "PET-OMATPES (a learned potential that was trained on r²SCAN), at its own relaxed structure and not DFT's", "program": "UPET 0.3.1; MACE 0.3.16; ASE 3.30", "calculation": "a look by learned potentials", "values": {"volume": 13.17}, "minus_measured": {"volume": 0.23}, "vCPU_hours": 0.29, "longest_run": "The learned potentials MACE-MPA-0, PET-MAD, PET-OMat and PET-OMATPES, relaxation in each (8 atoms): 48 s on 4 vCPUs (AMD EPYC)", "time_is_shared_with": ["PET-MAD", "PET-OMat", "MACE-MPA-0"]}], "the local density approximation": [{"method": "LDA", "program": "our DFT code", "values": {"volume": 12.73, "a": 10.061}, "minus_measured": {"volume": -0.21, "a": -0.056}, "volume_above_measured_percent": -1.7, "vCPU_hours": 0.33, "longest_run": "Our DFT code, LDA relaxation (40 atoms, 3×3×3 k-mesh, 5 steps): 41 s on 16 vCPUs (AMD EPYC)"}], "GGAs": [{"method": "AM05", "program": "VASP 6.6.1", "values": {"volume": 13.14, "a": 10.167}, "minus_measured": {"volume": 0.2, "a": 0.05}, "volume_above_measured_percent": 1.5}, {"method": "BLYP", "program": "our DFT code", "values": {"volume": 14.06, "a": 10.4}, "minus_measured": {"volume": 1.12, "a": 0.283}, "volume_above_measured_percent": 8.6, "vCPU_hours": 0.32, "longest_run": "Our DFT code, BLYP relaxation (40 atoms, 3×3×3 k-mesh, 6 steps): 26 s on 16 vCPUs (AMD EPYC)"}, {"method": "PBE", "program": "VASP 6.6.1", "values": {"volume": 13.6, "a": 10.286}, "minus_measured": {"volume": 0.66, "a": 0.169}, "volume_above_measured_percent": 5.1}, {"method": "PBE", "program": "our DFT code", "values": {"volume": 13.61, "a": 10.288}, "minus_measured": {"volume": 0.67, "a": 0.171}, "volume_above_measured_percent": 5.2, "vCPU_hours": 0.35, "longest_run": "Our DFT code, PBE single point (40 atoms, 3×3×3 k-mesh, spin-polarised): 56 s on 4 vCPUs (AMD EPYC)"}, {"method": "PBEsol", "program": "our DFT code", "values": {"volume": 13.12, "a": 10.162}, "minus_measured": {"volume": 0.18, "a": 0.045}, "volume_above_measured_percent": 1.3, "vCPU_hours": 0.16, "longest_run": "Our DFT code, PBEsol single point (40 atoms, 3×3×3 k-mesh, spin-polarised): 17 s on 4 vCPUs (AMD EPYC)"}, {"method": "PBEsol", "program": "VASP 6.6.1", "values": {"volume": 13.11, "a": 10.159}, "minus_measured": {"volume": 0.17, "a": 0.042}, "volume_above_measured_percent": 1.3}, {"method": "revPBE", "program": "our DFT code", "values": {"volume": 13.88, "a": 10.355}, "minus_measured": {"volume": 0.94, "a": 0.238}, "volume_above_measured_percent": 7.2, "vCPU_hours": 0.44, "longest_run": "Our DFT code, revPBE relaxation (40 atoms, 32 k-points, 2 steps): 26 s on 16 vCPUs (AMD EPYC)"}, {"method": "RPBE", "program": "our DFT code", "values": {"volume": 13.98, "a": 10.381}, "minus_measured": {"volume": 1.04, "a": 0.264}, "volume_above_measured_percent": 8.0, "vCPU_hours": 0.4, "longest_run": "Our DFT code, RPBE single point (40 atoms, 3×3×3 k-mesh, spin-polarised): 26 s on 4 vCPUs (AMD EPYC)"}, {"method": "PBEsol, at 300 K with vibrations, on the crystal relaxed again in that", "program": "Our DFT code; the learned potential PET-OMAD; the learned potential PET-MAD; the learned potential PET-OMat", "relaxed_again_from": "r²SCAN", "calculation": "quasi-harmonic phonons", "notes": ["Learned potentials only chose its wavevectors and screened its stability."], "values": {"volume": 13.25}, "details": {"volume": "and 13.11 without them"}, "minus_measured": {"volume": 0.31}, "vCPU_hours": 5.3, "longest_run": "Our DFT code, PBEsol single point (80 atoms, 3×3×3 k-mesh): 98 s on 16 vCPUs (Intel Xeon)"}], "GGAs with dispersion forces": [{"method": "BEEF-vdW", "program": "VASP 6.6.1", "values": {"volume": 13.75, "a": 10.322}, "minus_measured": {"volume": 0.81, "a": 0.205}, "volume_above_measured_percent": 6.2}, {"method": "optB86b-vdW", "program": "VASP 6.6.1", "values": {"volume": 13.31, "a": 10.212}, "minus_measured": {"volume": 0.37, "a": 0.095}, "volume_above_measured_percent": 2.8}, {"method": "optB88-vdW", "program": "VASP 6.6.1", "values": {"volume": 13.45, "a": 10.248}, "minus_measured": {"volume": 0.51, "a": 0.131}, "volume_above_measured_percent": 3.9}, {"method": "PBE+D3", "program": "our DFT code", "values": {"volume": 13.37, "a": 10.228}, "minus_measured": {"volume": 0.43, "a": 0.111}, "volume_above_measured_percent": 3.3, "vCPU_hours": 0.26, "longest_run": "Our DFT code, PBE+D3 single point (40 atoms, 3×3×3 k-mesh, spin-polarised): 57 s on 4 vCPUs (AMD EPYC)"}, {"method": "rev-vdW-DF2", "program": "VASP 6.6.1", "values": {"volume": 13.35, "a": 10.222}, "minus_measured": {"volume": 0.41, "a": 0.105}, "volume_above_measured_percent": 3.2}, {"method": "revPBE+D3", "program": "our DFT code", "values": {"volume": 13.4, "a": 10.235}, "minus_measured": {"volume": 0.46, "a": 0.118}, "volume_above_measured_percent": 3.5, "vCPU_hours": 0.2, "longest_run": "Our DFT code, revPBE+D3 single point (40 atoms, 3×3×3 k-mesh, spin-polarised): 25 s on 4 vCPUs (AMD EPYC)"}, {"method": "rVV10", "program": "VASP 6.6.1", "values": {"volume": 13.75, "a": 10.323}, "minus_measured": {"volume": 0.81, "a": 0.206}, "volume_above_measured_percent": 6.2}, {"method": "vdW-DF-cx", "program": "VASP 6.6.1", "values": {"volume": 13.18, "a": 10.179}, "minus_measured": {"volume": 0.24, "a": 0.062}, "volume_above_measured_percent": 1.9}, {"method": "vdW-DF2", "program": "VASP 6.6.1", "values": {"volume": 14.32, "a": 10.465}, "minus_measured": {"volume": 1.38, "a": 0.348}, "volume_above_measured_percent": 10.7}, {"method": "vdW-DF3-opt2", "program": "VASP 6.6.1", "values": {"volume": 13.3, "a": 10.208}, "minus_measured": {"volume": 0.36, "a": 0.091}, "volume_above_measured_percent": 2.7}], "meta-GGAs": [{"method": "LAK", "program": "VASP 6.6.1", "values": {"volume": 13.46, "a": 10.249}, "minus_measured": {"volume": 0.52, "a": 0.132}, "volume_above_measured_percent": 4.0}, {"method": "MS2", "program": "VASP 6.6.1", "values": {"volume": 13.11, "a": 10.161}, "minus_measured": {"volume": 0.17, "a": 0.044}, "volume_above_measured_percent": 1.3}, {"method": "revTPSS", "program": "VASP 6.6.1", "values": {"volume": 13.27, "a": 10.202}, "minus_measured": {"volume": 0.33, "a": 0.085}, "volume_above_measured_percent": 2.5}, {"method": "r²SCAN", "program": "our DFT code", "values": {"volume": 13.1, "a": 10.158}, "minus_measured": {"volume": 0.16, "a": 0.041}, "volume_above_measured_percent": 1.2, "vCPU_hours": 0.081, "H100_GPU_hours": 0.0031, "longest_run": "Our DFT code, r²SCAN single point (40 atoms, 3×3×3 k-mesh, spin-polarised): 43 s on 4 vCPUs (Intel Xeon 6975P-C)"}, {"method": "r²SCAN", "program": "VASP 6.6.1", "values": {"volume": 13.11, "a": 10.159}, "minus_measured": {"volume": 0.17, "a": 0.042}, "volume_above_measured_percent": 1.2}, {"method": "r²SCAN", "program": "ABINIT 10.8.3", "values": {"volume": 13.09, "a": 10.155}, "minus_measured": {"volume": 0.15, "a": 0.038}, "volume_above_measured_percent": 1.1}, {"method": "r²SCAN+D3", "program": "our DFT code", "values": {"volume": 13.0, "a": 10.132}, "minus_measured": {"volume": 0.06, "a": 0.015}, "volume_above_measured_percent": 0.4, "vCPU_hours": 0.35, "longest_run": "Our DFT code, r²SCAN+D3 single point (40 atoms, 3×3×3 k-mesh, spin-polarised): 42 s on 4 vCPUs (AMD EPYC)"}, {"method": "r²SCAN+D4", "program": "our DFT code", "values": {"volume": 13.01, "a": 10.135}, "minus_measured": {"volume": 0.07, "a": 0.018}, "volume_above_measured_percent": 0.5, "vCPU_hours": 0.22, "longest_run": "Our DFT code, r²SCAN+D4 single point (40 atoms, 3×3×3 k-mesh, spin-polarised): 42 s on 4 vCPUs (AMD EPYC)"}, {"method": "r²SCAN+rVV10", "program": "our DFT code", "values": {"volume": 12.99, "a": 10.129}, "minus_measured": {"volume": 0.05, "a": 0.012}, "volume_above_measured_percent": 0.4, "vCPU_hours": 0.3, "H100_GPU_hours": 0.00091, "longest_run": "Our DFT code, r²SCAN+rVV10 single point (40 atoms, 3×3×3 k-mesh, spin-polarised): 87 s on 4 vCPUs (Intel Xeon Platinum 8375C)"}, {"method": "SCAN", "program": "VASP 6.6.1", "values": {"volume": 13.03, "a": 10.14}, "minus_measured": {"volume": 0.09, "a": 0.023}, "volume_above_measured_percent": 0.7}, {"method": "r²SCAN, at 300 K with vibrations", "program": "Our DFT code; the learned potential PET-OMAD; the learned potential PET-MAD; the learned potential PET-OMat", "structure_from": "r²SCAN", "calculation": "quasi-harmonic phonons", "notes": ["Learned potentials only chose its wavevectors and screened its stability."], "values": {"volume": 13.23}, "details": {"volume": "and 13.10 without them"}, "minus_measured": {"volume": 0.29}, "vCPU_hours": 7.2, "longest_run": "Our DFT code, r²SCAN single point (80 atoms, 3×3×3 k-mesh): 2.0 min on 16 vCPUs (Intel Xeon)"}], "hybrid functionals": [{"method": "B3LYP", "program": "our DFT code", "values": {"volume": 13.43, "a": 10.241}, "minus_measured": {"volume": 0.49, "a": 0.124}, "volume_above_measured_percent": 3.7, "vCPU_hours": 1.8, "H100_GPU_hours": 0.0023, "longest_run": "Our DFT code, B3LYP relaxation (40 atoms, 3×3×3 k-mesh, 4 steps): 2.3 min on 32 vCPUs (AMD EPYC)"}, {"method": "HSE06", "program": "our DFT code", "values": {"volume": 13.03, "a": 10.138}, "minus_measured": {"volume": 0.09, "a": 0.021}, "volume_above_measured_percent": 0.6, "vCPU_hours": 2.7, "H100_GPU_hours": 0.0023, "longest_run": "Our DFT code, HSE06 relaxation (40 atoms, 3×3×3 k-mesh, 4 steps): 3.2 min on 32 vCPUs (AMD EPYC)"}, {"method": "HSE06", "program": "VASP 6.6.1", "values": {"volume": 12.97, "a": 10.123}, "minus_measured": {"volume": 0.03, "a": 0.006}, "volume_above_measured_percent": 0.2}, {"method": "HSE06+D3", "program": "our DFT code", "values": {"volume": 12.77, "a": 10.071}, "minus_measured": {"volume": -0.17, "a": -0.046}, "volume_above_measured_percent": -1.4, "vCPU_hours": 3.3, "H100_GPU_hours": 0.00091, "longest_run": "Our DFT code, HSE06+D3 relaxation (40 atoms, 3×3×3 k-mesh, 4 steps): 4.1 min on 32 vCPUs (AMD EPYC)"}, {"method": "HSEsol", "program": "our DFT code", "values": {"volume": 12.72, "a": 10.059}, "minus_measured": {"volume": -0.22, "a": -0.058}, "volume_above_measured_percent": -1.7, "vCPU_hours": 2.7, "H100_GPU_hours": 0.0023, "longest_run": "Our DFT code, HSEsol relaxation (40 atoms, 3×3×3 k-mesh, 4 steps): 4.3 min on 32 vCPUs (AMD EPYC)"}, {"method": "PBE0", "program": "our DFT code", "values": {"volume": 13.02, "a": 10.136}, "minus_measured": {"volume": 0.08, "a": 0.019}, "volume_above_measured_percent": 0.6, "vCPU_hours": 2.5, "H100_GPU_hours": 0.0023, "longest_run": "Our DFT code, PBE0 relaxation (40 atoms, 3×3×3 k-mesh, 4 steps): 3.2 min on 32 vCPUs (AMD EPYC)"}, {"method": "r²SCAN0", "program": "our DFT code", "values": {"volume": 12.78, "a": 10.075}, "minus_measured": {"volume": -0.16, "a": -0.042}, "volume_above_measured_percent": -1.2, "vCPU_hours": 2.1, "H100_GPU_hours": 0.0023, "longest_run": "Our DFT code, r²SCAN0 relaxation (40 atoms, 3×3×3 k-mesh, 4 steps): 3.2 min on 32 vCPUs (AMD EPYC)"}, {"method": "r²SCANh", "program": "our DFT code", "values": {"volume": 12.96, "a": 10.122}, "minus_measured": {"volume": 0.02, "a": 0.005}, "volume_above_measured_percent": 0.2, "vCPU_hours": 1.8, "H100_GPU_hours": 0.0023, "longest_run": "Our DFT code, r²SCANh relaxation (40 atoms, 3×3×3 k-mesh, 4 steps): 2.0 min on 32 vCPUs (AMD EPYC)"}]}, "without_a_value": [{"methods": ["r²SCAN-L in VASP"], "why": "Our set-up doesn't run it."}, {"methods": ["OFR2 in VASP"], "why": "Our set-up doesn't run it."}, {"methods": ["AFQMC on the volume, on r²SCAN in our DFT code"], "why": "Our set-up doesn't run it: Its cell has over 168 electrons to be walked, which is too many for the memory that a run is given here."}]}